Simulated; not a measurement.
{"formula": "NiNb2O6", "space_group": "Pbcn", "property": "cell", "units": {"volume": "Å³ per atom", "a": "Å", "b": "Å", "c": "Å"}, "notes": ["The measured volume is a single paper's, mostly at room temperature, and other papers' can differ from it by 1 or 2%.", "A calculated cell leaves out zero-point and thermal expansion, unless its method names them.", "The starting structure is a measured one from the Crystallography Open Database, with 36 atoms in the primitive cell.", "The ground states with a U are in r²SCAN+U (U = 2.4 eV on Ni) and PBE+U (U = 6.2 eV on Ni).", "Each ground state has the lowest of a few collinear magnetic orders, which needn't be the real crystal's.", "A method without structure_from relaxed the crystal itself. Its time sums all of its runs on this crystal, with any search of magnetic orders. A method with structure_from starts from that ground state, whose runs its time leaves out, and so does one with relaxed_again_from, which then relaxes the crystal by its own method. Runs on elements and free atoms, which many crystals share, are mostly left out too. Machines differ, so like runs' times can differ severalfold. K-points are counted before symmetry."], "measured": [{"quantity": "volume", "value": 11.16, "conditions": "at an unlisted temperature", "source": "Wichmann and Müller-Buschbaum, Zeitschrift für anorganische und allgemeine Chemie, 1983; COD 2002316"}, {"quantity": "a", "value": 14.032, "conditions": "at an unlisted temperature", "source": "Wichmann and Müller-Buschbaum, Zeitschrift für anorganische und allgemeine Chemie, 1983; COD 2002316"}, {"quantity": "b", "value": 5.687, "conditions": "at an unlisted temperature", "source": "Wichmann and Müller-Buschbaum, Zeitschrift für anorganische und allgemeine Chemie, 1983; COD 2002316"}, {"quantity": "c", "value": 5.033, "conditions": "at an unlisted temperature", "source": "Wichmann and Müller-Buschbaum, Zeitschrift für anorganische und allgemeine Chemie, 1983; COD 2002316"}], "calculated": {"the local density approximation": [{"method": "LDA", "program": "our DFT code", "values": {"volume": 10.55, "a": 13.768, "b": 5.57, "c": 4.952}, "minus_measured": {"volume": -0.61, "a": -0.264, "b": -0.117, "c": -0.081}, "volume_above_measured_percent": -5.4, "magnetic_order": "antiferromagnetic", "vCPU_hours": 4.7, "longest_run": "Our DFT code, LDA single point with band energies (72 atoms, 60 k-points, bands at 77 k-points, spin-polarised): 3.1 min on 16 vCPUs (Intel Xeon)"}], "GGAs": [{"method": "AM05", "program": "VASP 6.6.1", "values": {"volume": 10.95, "a": 13.95, "b": 5.656, "c": 4.996}, "minus_measured": {"volume": -0.21, "a": -0.082, "b": -0.031, "c": -0.037}, "volume_above_measured_percent": -1.8, "magnetic_order": "antiferromagnetic, undecided"}, {"method": "BLYP", "program": "our DFT code", "values": {"volume": 11.79, "a": 14.255, "b": 5.823, "c": 5.112}, "minus_measured": {"volume": 0.63, "a": 0.223, "b": 0.136, "c": 0.079}, "volume_above_measured_percent": 5.7, "magnetic_order": "ferromagnetic, undecided", "vCPU_hours": 3.4, "longest_run": "Our DFT code, BLYP single point (36 atoms, 96 k-points, spin-polarised): 2.5 min on 16 vCPUs (Intel Xeon)"}, {"method": "PBE", "program": "VASP 6.6.1", "values": {"volume": 11.39, "a": 14.119, "b": 5.745, "c": 5.054}, "minus_measured": {"volume": 0.23, "a": 0.087, "b": 0.058, "c": 0.021}, "volume_above_measured_percent": 2.1, "magnetic_order": "antiferromagnetic, undecided"}, {"method": "PBE", "program": "our DFT code", "values": {"volume": 11.38, "a": 14.117, "b": 5.744, "c": 5.051}, "minus_measured": {"volume": 0.22, "a": 0.085, "b": 0.057, "c": 0.018}, "volume_above_measured_percent": 2.0, "magnetic_order": "ferromagnetic, undecided", "vCPU_hours": 3.1, "longest_run": "Our DFT code, PBE single point (72 atoms, 48 k-points, spin-polarised): 2.2 min on 16 vCPUs (Intel Xeon)"}, {"method": "PBEsol", "program": "our DFT code", "values": {"volume": 10.9, "a": 13.927, "b": 5.644, "c": 4.993}, "minus_measured": {"volume": -0.26, "a": -0.105, "b": -0.043, "c": -0.04}, "volume_above_measured_percent": -2.3, "magnetic_order": "antiferromagnetic", "vCPU_hours": 5.1, "longest_run": "Our DFT code, PBEsol single point (72 atoms, 60 k-points, spin-polarised): 4.2 min on 16 vCPUs (Intel Xeon)"}, {"method": "PBEsol", "program": "VASP 6.6.1", "values": {"volume": 10.92, "a": 13.929, "b": 5.649, "c": 4.996}, "minus_measured": {"volume": -0.24, "a": -0.103, "b": -0.038, "c": -0.037}, "volume_above_measured_percent": -2.1, "magnetic_order": "antiferromagnetic, undecided"}, {"method": "revPBE", "program": "our DFT code", "values": {"volume": 11.65, "a": 14.234, "b": 5.801, "c": 5.078}, "minus_measured": {"volume": 0.49, "a": 0.202, "b": 0.114, "c": 0.045}, "volume_above_measured_percent": 4.4, "magnetic_order": "ferromagnetic, undecided", "vCPU_hours": 3.3, "longest_run": "Our DFT code, revPBE single point with band energies (36 atoms, 96 k-points, bands at 50 k-points, spin-polarised): 2.3 min on 16 vCPUs (Intel Xeon)"}, {"method": "RPBE", "program": "our DFT code", "values": {"volume": 11.75, "a": 14.279, "b": 5.822, "c": 5.089}, "minus_measured": {"volume": 0.59, "a": 0.247, "b": 0.135, "c": 0.056}, "volume_above_measured_percent": 5.4, "magnetic_order": "ferromagnetic, undecided", "vCPU_hours": 3.3, "longest_run": "Our DFT code, RPBE single point (36 atoms, 96 k-points, spin-polarised): 93 s on 16 vCPUs (Intel Xeon)"}], "GGAs with dispersion forces": [{"method": "BEEF-vdW", "program": "VASP 6.6.1", "values": {"volume": 11.55, "a": 14.182, "b": 5.782, "c": 5.071}, "minus_measured": {"volume": 0.39, "a": 0.15, "b": 0.095, "c": 0.038}, "volume_above_measured_percent": 3.5, "magnetic_order": "antiferromagnetic, undecided"}, {"method": "optB86b-vdW", "program": "VASP 6.6.1", "values": {"volume": 11.1, "a": 13.991, "b": 5.685, "c": 5.024}, "minus_measured": {"volume": -0.06, "a": -0.041, "b": -0.002, "c": -0.009}, "volume_above_measured_percent": -0.5, "magnetic_order": "antiferromagnetic, undecided"}, {"method": "optB88-vdW", "program": "VASP 6.6.1", "values": {"volume": 11.25, "a": 14.039, "b": 5.714, "c": 5.047}, "minus_measured": {"volume": 0.09, "a": 0.007, "b": 0.027, "c": 0.014}, "volume_above_measured_percent": 0.8, "magnetic_order": "antiferromagnetic, undecided"}, {"method": "PBE+D3", "program": "our DFT code", "caution": "Some of these results are doubtful; see the notes after them.", "values": {"volume": 11.14, "a": 14.013, "b": 5.698, "c": 5.023}, "minus_measured": {"volume": -0.02, "a": -0.019, "b": 0.011, "c": -0.01}, "volume_above_measured_percent": -0.1, "magnetic_order": "antiferromagnetic", "vCPU_hours": 3.5, "longest_run": "Our DFT code, PBE+D3 single point with band energies (72 atoms, 48 k-points, bands at 40 k-points, spin-polarised): 2.7 min on 16 vCPUs (Intel Xeon)", "notes_on_the_results": {"notes": ["D3's coefficients change steeply with this crystal's size, which may have given it a false cell, energy, modulus or magnetic order."]}}, {"method": "rev-vdW-DF2", "program": "VASP 6.6.1", "values": {"volume": 11.14, "a": 14.006, "b": 5.693, "c": 5.031}, "minus_measured": {"volume": -0.02, "a": -0.026, "b": 0.006, "c": -0.002}, "volume_above_measured_percent": -0.1, "magnetic_order": "antiferromagnetic, undecided"}, {"method": "revPBE+D3", "program": "our DFT code", "caution": "Some of these results are doubtful; see the notes after them.", "values": {"volume": 11.15, "a": 14.01, "b": 5.705, "c": 5.024}, "minus_measured": {"volume": -0.01, "a": -0.022, "b": 0.018, "c": -0.009}, "volume_above_measured_percent": 0.0, "magnetic_order": "ferromagnetic, undecided", "vCPU_hours": 3.5, "longest_run": "Our DFT code, revPBE+D3 single point (36 atoms, 96 k-points, spin-polarised): 2.2 min on 16 vCPUs (Intel Xeon)", "notes_on_the_results": {"notes": ["D3's coefficients change steeply with this crystal's size, which may have given it a false cell, energy, modulus or magnetic order."]}}, {"method": "rVV10", "program": "VASP 6.6.1", "values": {"volume": 11.48, "a": 14.116, "b": 5.76, "c": 5.082}, "minus_measured": {"volume": 0.32, "a": 0.084, "b": 0.073, "c": 0.049}, "volume_above_measured_percent": 2.9, "magnetic_order": "antiferromagnetic, undecided"}, {"method": "vdW-DF-cx", "program": "VASP 6.6.1", "values": {"volume": 10.98, "a": 13.949, "b": 5.661, "c": 5.007}, "minus_measured": {"volume": -0.18, "a": -0.083, "b": -0.026, "c": -0.026}, "volume_above_measured_percent": -1.5, "magnetic_order": "antiferromagnetic, undecided"}, {"method": "vdW-DF2", "program": "VASP 6.6.1", "values": {"volume": 12.01, "a": 14.312, "b": 5.862, "c": 5.153}, "minus_measured": {"volume": 0.85, "a": 0.28, "b": 0.175, "c": 0.12}, "volume_above_measured_percent": 7.7, "magnetic_order": "antiferromagnetic, undecided"}, {"method": "vdW-DF3-opt2", "program": "VASP 6.6.1", "values": {"volume": 11.09, "a": 13.98, "b": 5.682, "c": 5.024}, "minus_measured": {"volume": -0.07, "a": -0.052, "b": -0.005, "c": -0.009}, "volume_above_measured_percent": -0.6, "magnetic_order": "antiferromagnetic, undecided"}], "meta-GGAs": [{"method": "LAK", "program": "VASP 6.6.1", "values": {"volume": 11.46, "a": 14.16, "b": 5.762, "c": 5.058}, "minus_measured": {"volume": 0.3, "a": 0.128, "b": 0.075, "c": 0.025}, "volume_above_measured_percent": 2.8, "magnetic_order": "ferromagnetic, undecided"}, {"method": "MS2", "program": "VASP 6.6.1", "values": {"volume": 11.08, "a": 14.034, "b": 5.679, "c": 5.005}, "minus_measured": {"volume": -0.08, "a": 0.002, "b": -0.008, "c": -0.028}, "volume_above_measured_percent": -0.7, "magnetic_order": "antiferromagnetic, undecided"}, {"method": "revTPSS", "program": "VASP 6.6.1", "values": {"volume": 11.14, "a": 14.063, "b": 5.681, "c": 5.019}, "minus_measured": {"volume": -0.02, "a": 0.031, "b": -0.006, "c": -0.014}, "volume_above_measured_percent": -0.2, "magnetic_order": "antiferromagnetic, undecided"}, {"method": "r²SCAN", "program": "our DFT code", "values": {"volume": 11.12, "a": 14.038, "b": 5.686, "c": 5.014}, "minus_measured": {"volume": -0.04, "a": 0.006, "b": -0.001, "c": -0.019}, "volume_above_measured_percent": -0.4, "magnetic_order": "ferromagnetic, undecided", "vCPU_hours": 2.9, "longest_run": "Our DFT code, r²SCAN single point with band energies (36 atoms, 96 k-points, bands at 41 k-points, spin-polarised): 1.7 min on 16 vCPUs (Intel Xeon)"}, {"method": "r²SCAN", "program": "VASP 6.6.1", "values": {"volume": 11.13, "a": 14.043, "b": 5.686, "c": 5.016}, "minus_measured": {"volume": -0.03, "a": 0.011, "b": -0.001, "c": -0.017}, "volume_above_measured_percent": -0.3, "magnetic_order": "ferromagnetic, undecided"}, {"method": "r²SCAN", "program": "ABINIT 10.8.3", "values": {"volume": 11.11, "a": 14.033, "b": 5.685, "c": 5.014}, "minus_measured": {"volume": -0.05, "a": 0.001, "b": -0.002, "c": -0.019}, "volume_above_measured_percent": -0.4, "magnetic_order": "ferromagnetic, undecided"}, {"method": "r²SCAN+D3", "program": "our DFT code", "values": {"volume": 11.02, "a": 13.998, "b": 5.665, "c": 5.001}, "minus_measured": {"volume": -0.14, "a": -0.034, "b": -0.022, "c": -0.032}, "volume_above_measured_percent": -1.3, "magnetic_order": "ferromagnetic, undecided", "vCPU_hours": 3.7, "longest_run": "Our DFT code, r²SCAN+D3 single point (36 atoms, 96 k-points, spin-polarised): 1.8 min on 16 vCPUs (Intel Xeon)"}, {"method": "r²SCAN+D4", "program": "our DFT code", "values": {"volume": 11.14, "a": 14.056, "b": 5.687, "c": 5.018}, "minus_measured": {"volume": -0.02, "a": 0.024, "b": 0.0, "c": -0.015}, "volume_above_measured_percent": -0.1, "magnetic_order": "ferromagnetic, undecided", "vCPU_hours": 3.5, "longest_run": "Our DFT code, r²SCAN+D4 single point (36 atoms, 96 k-points, spin-polarised): 93 s on 16 vCPUs (Intel Xeon)"}, {"method": "r²SCAN+rVV10", "program": "our DFT code", "values": {"volume": 11.01, "a": 13.994, "b": 5.663, "c": 5}, "minus_measured": {"volume": -0.15, "a": -0.038, "b": -0.024, "c": -0.033}, "volume_above_measured_percent": -1.3, "magnetic_order": "ferromagnetic, undecided", "vCPU_hours": 4.3, "longest_run": "Our DFT code, r²SCAN+rVV10 single point (36 atoms, 96 k-points, spin-polarised): 1.7 min on 16 vCPUs (Intel Xeon)"}], "functionals with a Hubbard U": [{"method": "PBE+U", "program": "our DFT code", "values": {"volume": 11.6, "a": 14.239, "b": 5.786, "c": 5.068}, "minus_measured": {"volume": 0.44, "a": 0.207, "b": 0.099, "c": 0.035}, "volume_above_measured_percent": 4.0, "magnetic_order": "ferromagnetic, undecided", "vCPU_hours": 2.8, "longest_run": "Our DFT code, PBE+U single point (36 atoms, 100 k-points, spin-polarised): 91 s on 16 vCPUs (Intel Xeon)"}, {"method": "r²SCAN+U", "program": "our DFT code", "values": {"volume": 11.2, "a": 14.085, "b": 5.701, "c": 5.021}, "minus_measured": {"volume": 0.04, "a": 0.053, "b": 0.014, "c": -0.012}, "volume_above_measured_percent": 0.4, "magnetic_order": "ferromagnetic, undecided", "vCPU_hours": 2.8, "H100_GPU_hours": 0.001, "longest_run": "Our DFT code, r²SCAN+U single point with band energies (36 atoms, 100 k-points, bands at 49 k-points, spin-polarised): 2.1 min on 16 vCPUs (AMD EPYC)"}], "hybrid functionals": [{"method": "B3LYP", "program": "our DFT code", "values": {"volume": 11.47, "a": 14.161, "b": 5.761, "c": 5.062}, "minus_measured": {"volume": 0.31, "a": 0.129, "b": 0.074, "c": 0.029}, "volume_above_measured_percent": 2.8, "magnetic_order": "ferromagnetic, undecided", "vCPU_hours": 14, "longest_run": "Our DFT code, B3LYP single point (72 atoms, 3 k-points, spin-polarised): 11 min on 32 vCPUs (Intel Xeon)"}, {"method": "HSE06", "program": "our DFT code", "values": {"volume": 11.15, "a": 14.066, "b": 5.695, "c": 5.009}, "minus_measured": {"volume": -0.01, "a": 0.034, "b": 0.008, "c": -0.024}, "volume_above_measured_percent": -0.1, "magnetic_order": "ferromagnetic, undecided", "vCPU_hours": 9.0, "H100_GPU_hours": 0.0011, "longest_run": "Our DFT code, HSE06 single point with band energies (36 atoms, 18 k-points, bands at 4 k-points, spin-polarised): 3.5 min on 16 vCPUs (Intel Xeon)"}, {"method": "HSE06+D3", "program": "our DFT code", "caution": "Some of these results are doubtful; see the notes after them.", "values": {"volume": 10.9, "a": 13.97, "b": 5.642, "c": 4.979}, "minus_measured": {"volume": -0.26, "a": -0.062, "b": -0.045, "c": -0.054}, "volume_above_measured_percent": -2.3, "magnetic_order": "ferromagnetic, undecided", "vCPU_hours": 12, "longest_run": "Our DFT code, HSE06+D3 single point (72 atoms, 3 k-points, spin-polarised): 5.4 min on 32 vCPUs (AMD EPYC)", "notes_on_the_results": {"notes": ["D3's coefficients change steeply with this crystal's size, which may have given it a false cell, energy, modulus or magnetic order."]}}, {"method": "HSEsol", "program": "our DFT code", "values": {"volume": 10.84, "a": 13.941, "b": 5.63, "c": 4.97}, "minus_measured": {"volume": -0.32, "a": -0.091, "b": -0.057, "c": -0.063}, "volume_above_measured_percent": -2.9, "magnetic_order": "ferromagnetic, undecided", "vCPU_hours": 32, "longest_run": "Our DFT code, HSEsol relaxation (72 atoms, 3 k-points, spin-polarised, 7 steps): 22 min on 32 vCPUs (Intel Xeon)"}, {"method": "PBE0", "program": "our DFT code", "values": {"volume": 11.14, "a": 14.062, "b": 5.694, "c": 5.009}, "minus_measured": {"volume": -0.02, "a": 0.03, "b": 0.007, "c": -0.024}, "volume_above_measured_percent": -0.1, "magnetic_order": "ferromagnetic, undecided", "vCPU_hours": 18, "longest_run": "Our DFT code, PBE0 single point (72 atoms, 3 k-points, spin-polarised): 15 min on 32 vCPUs (Intel Xeon)"}, {"method": "r²SCAN0", "program": "our DFT code", "values": {"volume": 11.0, "a": 14.019, "b": 5.66, "c": 4.992}, "minus_measured": {"volume": -0.16, "a": -0.013, "b": -0.027, "c": -0.041}, "volume_above_measured_percent": -1.4, "magnetic_order": "ferromagnetic, undecided", "vCPU_hours": 11, "longest_run": "Our DFT code, r²SCAN0 single point (72 atoms, 3 k-points, spin-polarised): 5.5 min on 32 vCPUs (Intel Xeon)"}, {"method": "r²SCANh", "program": "our DFT code", "values": {"volume": 11.08, "a": 14.033, "b": 5.678, "c": 5.004}, "minus_measured": {"volume": -0.08, "a": 0.001, "b": -0.009, "c": -0.029}, "volume_above_measured_percent": -0.7, "magnetic_order": "ferromagnetic, undecided", "vCPU_hours": 9.4, "longest_run": "Our DFT code, r²SCANh single point (36 atoms, 6 k-points, spin-polarised): 3.5 min on 16 vCPUs (Intel Xeon)"}]}, "without_a_value": [{"methods": ["SCAN in VASP"], "why": "Our set-up doesn't run it."}, {"methods": ["r²SCAN-L in VASP"], "why": "Our set-up doesn't run it."}, {"methods": ["OFR2 in VASP"], "why": "Our set-up doesn't run it."}]}